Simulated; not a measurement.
{"formula": "ZnSe", "space_group": "F-43m", "property": "formation and cohesive energy", "units": {"formation energy": "eV per atom", "cohesive energy": "eV per atom"}, "notes": ["A measured enthalpy of formation is usually for about 298 K, and from the elements in their standard states. It includes zero-point motion and the heat that the compound and its elements take up from 0 K, which a calculated formation energy leaves out.", "The measured volume is a single paper's, mostly at room temperature, and other papers' can differ from it by 1 or 2%.", "Where a quantity has two measured values, the differences are from the first that is of the same thing as the calculation.", "The starting structure is a measured one from the Crystallography Open Database, with 2 atoms in the primitive cell.", "A method without structure_from relaxed the crystal itself. Its time sums all of its runs on this crystal, with any search of magnetic orders. A method with structure_from starts from that ground state, whose runs its time leaves out, and so does one with relaxed_again_from, which then relaxes the crystal by its own method. Runs on elements and free atoms, which many crystals share, are mostly left out too. Machines differ, so like runs' times can differ severalfold. K-points are counted before symmetry."], "measured": [{"quantity": "enthalpy of formation", "value": -0.881, "conditions": "give or take 0.022, at room temperature, by oxide-melt solution calorimetry, taken here to be of the form with space group F-43m", "source": "Deore et al., American Mineralogist, 2008"}, {"quantity": "enthalpy of formation", "value": -0.85, "conditions": "at 298 K, taken here to be of the form with space group F-43m", "source": "quoted by Naydenov and Pritula, arXiv:2312.01095, 2023"}, {"quantity": "cohesive energy", "value": 2.79, "conditions": "as an enthalpy, which we made from the first enthalpy of formation above and the elements' measured enthalpies of atomisation at 298 K", "source": "for the elements, Cox et al., CODATA Key Values for Thermodynamics, 1989; Grønvold et al., The Actinide Chalcogenides, 1984, as quoted by Chandrasekharaiah and Margrave, J. Phys. Chem. Ref. Data 23, 499, 1994", "remark": "Vibrations, and the free atoms' spin–orbit coupling, usually put such a value below the cohesive energy that is calculated without them, most of all with light or with heavy elements."}], "calculated": {"learned potentials": [{"method": "MACE-MPA-0 (a learned potential that was trained on PBE), at its own relaxed structure and not DFT's", "program": "UPET 0.3.1; MACE 0.3.16; ASE 3.30", "values": {"formation energy": -0.727}, "minus_measured": {"formation energy": 0.154}, "vCPU_hours": 0.21, "longest_run": "The learned potentials MACE-MPA-0, PET-MAD, PET-OMat and PET-OMATPES, relaxation in each (20 atoms): 28 s on 4 vCPUs (AMD EPYC)", "time_is_shared_with": ["PET-MAD", "PET-OMATPES", "PET-OMat"]}, {"method": "PET-MAD (a learned potential that was trained on r²SCAN), at its own relaxed structure and not DFT's", "program": "UPET 0.3.1; MACE 0.3.16; ASE 3.30", "values": {"formation energy": -0.873}, "minus_measured": {"formation energy": 0.008}, "vCPU_hours": 0.21, "longest_run": "The learned potentials MACE-MPA-0, PET-MAD, PET-OMat and PET-OMATPES, relaxation in each (20 atoms): 28 s on 4 vCPUs (AMD EPYC)", "time_is_shared_with": ["PET-OMATPES", "PET-OMat", "MACE-MPA-0"]}, {"method": "PET-OMat (a learned potential that was trained on PBE), at its own relaxed structure and not DFT's", "program": "UPET 0.3.1; MACE 0.3.16; ASE 3.30", "values": {"formation energy": -0.711}, "minus_measured": {"formation energy": 0.17}, "vCPU_hours": 0.21, "longest_run": "The learned potentials MACE-MPA-0, PET-MAD, PET-OMat and PET-OMATPES, relaxation in each (20 atoms): 28 s on 4 vCPUs (AMD EPYC)", "time_is_shared_with": ["PET-MAD", "PET-OMATPES", "MACE-MPA-0"]}, {"method": "PET-OMATPES (a learned potential that was trained on r²SCAN), at its own relaxed structure and not DFT's", "program": "UPET 0.3.1; MACE 0.3.16; ASE 3.30", "values": {"formation energy": -0.857}, "minus_measured": {"formation energy": 0.024}, "vCPU_hours": 0.21, "longest_run": "The learned potentials MACE-MPA-0, PET-MAD, PET-OMat and PET-OMATPES, relaxation in each (20 atoms): 28 s on 4 vCPUs (AMD EPYC)", "time_is_shared_with": ["PET-MAD", "PET-OMat", "MACE-MPA-0"]}], "the local density approximation": [{"method": "LDA", "program": "our DFT code", "notes": ["Its PAW files were made for PBE, and in tests two programs' LDA formation energies typically differed by 0.01 eV per atom, and by 0.02 in oxides."], "values": {"formation energy": -0.668}, "minus_measured": {"formation energy": 0.213}, "volume_above_measured_percent": -5.2, "vCPU_hours": 0.0089, "longest_run": "Our DFT code, LDA relaxation (2 atoms, 6×6×6 k-mesh, 4 steps): 4 s on 4 vCPUs (Intel Xeon)"}], "GGAs": [{"method": "AM05", "program": "VASP 6.6.1", "values": {"formation energy": -0.674}, "minus_measured": {"formation energy": 0.207}, "volume_above_measured_percent": -0.7}, {"method": "BLYP", "program": "our DFT code", "values": {"formation energy": -0.773}, "minus_measured": {"formation energy": 0.108}, "volume_above_measured_percent": 9.6, "vCPU_hours": 0.016, "longest_run": "Our DFT code, BLYP relaxation (2 atoms, 6×6×6 k-mesh, 5 steps): 4 s on 4 vCPUs (Intel Xeon)"}, {"method": "PBE", "program": "VASP 6.6.1", "values": {"formation energy": -0.713}, "minus_measured": {"formation energy": 0.168}, "volume_above_measured_percent": 3.6}, {"method": "PBE", "program": "our DFT code", "values": {"formation energy": -0.714}, "minus_measured": {"formation energy": 0.167}, "volume_above_measured_percent": 3.5, "vCPU_hours": 0.037, "longest_run": "Our DFT code, PBE relaxation (2 atoms, 6×6×6 k-mesh, 5 steps): 12 s on 4 vCPUs (Intel Xeon)"}, {"method": "PBEsol", "program": "our DFT code", "values": {"formation energy": -0.672}, "minus_measured": {"formation energy": 0.209}, "volume_above_measured_percent": -1.8, "vCPU_hours": 0.0089, "longest_run": "Our DFT code, PBEsol relaxation (2 atoms, 6×6×6 k-mesh, 4 steps): 3 s on 4 vCPUs (Intel Xeon)"}, {"method": "PBEsol", "program": "VASP 6.6.1", "values": {"formation energy": -0.671}, "minus_measured": {"formation energy": 0.21}, "volume_above_measured_percent": -1.5}, {"method": "revPBE", "program": "our DFT code", "values": {"formation energy": -0.694}, "minus_measured": {"formation energy": 0.187}, "volume_above_measured_percent": 6.4, "vCPU_hours": 0.011, "longest_run": "Our DFT code, revPBE relaxation (2 atoms, 6×6×6 k-mesh, 5 steps): 6 s on 4 vCPUs (Intel Xeon)"}, {"method": "RPBE", "program": "our DFT code", "values": {"formation energy": -0.691}, "minus_measured": {"formation energy": 0.19}, "volume_above_measured_percent": 7.6, "vCPU_hours": 0.011, "longest_run": "Our DFT code, RPBE relaxation (2 atoms, 6×6×6 k-mesh, 5 steps): 4 s on 4 vCPUs (Intel Xeon)"}], "GGAs with dispersion forces": [{"method": "BEEF-vdW", "program": "VASP 6.6.1", "values": {"formation energy": -0.723}, "minus_measured": {"formation energy": 0.158}, "volume_above_measured_percent": 5.8}, {"method": "optB86b-vdW", "program": "VASP 6.6.1", "values": {"formation energy": -0.681}, "minus_measured": {"formation energy": 0.2}, "volume_above_measured_percent": 1.2}, {"method": "optB88-vdW", "program": "VASP 6.6.1", "values": {"formation energy": -0.718}, "minus_measured": {"formation energy": 0.163}, "volume_above_measured_percent": 3.0}, {"method": "PBE+D3", "program": "our DFT code", "values": {"formation energy": -0.66}, "minus_measured": {"formation energy": 0.221}, "volume_above_measured_percent": -0.7, "vCPU_hours": 0.033, "longest_run": "Our DFT code, PBE+D3 relaxation (2 atoms, 6×6×6 k-mesh, 4 steps): 10 s on 4 vCPUs (Intel Xeon)"}, {"method": "rev-vdW-DF2", "program": "VASP 6.6.1", "values": {"formation energy": -0.689}, "minus_measured": {"formation energy": 0.192}, "volume_above_measured_percent": 1.6}, {"method": "revPBE+D3", "program": "our DFT code", "values": {"formation energy": -0.618}, "minus_measured": {"formation energy": 0.263}, "volume_above_measured_percent": -2.1, "vCPU_hours": 0.01, "longest_run": "Our DFT code, revPBE+D3 relaxation (2 atoms, 6×6×6 k-mesh, 4 steps): 3 s on 4 vCPUs (Intel Xeon)"}, {"method": "rVV10", "program": "VASP 6.6.1", "values": {"formation energy": -0.683}, "minus_measured": {"formation energy": 0.198}, "volume_above_measured_percent": 5.1}, {"method": "vdW-DF-cx", "program": "VASP 6.6.1", "values": {"formation energy": -0.658}, "minus_measured": {"formation energy": 0.223}, "volume_above_measured_percent": -0.3}, {"method": "vdW-DF2", "program": "VASP 6.6.1", "values": {"formation energy": -0.747}, "minus_measured": {"formation energy": 0.134}, "volume_above_measured_percent": 12.5}, {"method": "vdW-DF3-opt2", "program": "VASP 6.6.1", "values": {"formation energy": -0.684}, "minus_measured": {"formation energy": 0.197}, "volume_above_measured_percent": 1.0}, {"method": "BEEF-vdW, with its ensemble's spread", "program": "VASP 6.6.1", "relaxed_again_from": "r²SCAN", "uncertainty_of_the_calculation": {"formation energy": 0.07}, "values": {"formation energy": -0.723}, "minus_measured": {"formation energy": 0.158}}], "meta-GGAs": [{"method": "LAK", "program": "VASP 6.6.1", "values": {"formation energy": -0.911}, "minus_measured": {"formation energy": -0.03}, "volume_above_measured_percent": 4.3}, {"method": "MS2", "program": "VASP 6.6.1", "values": {"formation energy": -0.67}, "minus_measured": {"formation energy": 0.211}, "volume_above_measured_percent": -1.3}, {"method": "OFR2", "program": "VASP 6.6.1", "notes": ["In our tests this functional took one or more elements, which it isn't run on, to energies that seem too low by over 0.1 eV per atom. A compound could do the same."], "values": {"formation energy": -0.753}, "minus_measured": {"formation energy": 0.128}, "volume_above_measured_percent": -2.0}, {"method": "revTPSS", "program": "VASP 6.6.1", "notes": ["In our tests this functional took one or more elements, which it isn't run on, to energies that seem too low by over 0.1 eV per atom. A compound could do the same."], "values": {"formation energy": -0.622}, "minus_measured": {"formation energy": 0.259}, "volume_above_measured_percent": 0.6}, {"method": "r²SCAN", "program": "our DFT code", "values": {"formation energy": -0.851, "cohesive energy": 2.85}, "minus_measured": {"formation energy": 0.03, "cohesive energy": 0.06}, "volume_above_measured_percent": -0.1, "vCPU_hours": 0.012, "longest_run": "Our DFT code, r²SCAN single point (2 atoms, 6×6×6 k-mesh, spin-polarised): 4 s on 4 vCPUs (Intel Xeon)"}, {"method": "r²SCAN", "program": "VASP 6.6.1", "values": {"formation energy": -0.85, "cohesive energy": 2.85}, "minus_measured": {"formation energy": 0.031, "cohesive energy": 0.06}, "volume_above_measured_percent": 0.0}, {"method": "r²SCAN", "program": "ABINIT 10.8.3", "values": {"formation energy": -0.849}, "minus_measured": {"formation energy": 0.032}, "volume_above_measured_percent": 0.0}, {"method": "r²SCAN+D3", "program": "our DFT code", "values": {"formation energy": -0.829}, "minus_measured": {"formation energy": 0.052}, "volume_above_measured_percent": -1.7, "vCPU_hours": 0.014, "longest_run": "Our DFT code, r²SCAN+D3 relaxation (2 atoms, 6×6×6 k-mesh, 4 steps): 3 s on 4 vCPUs (Intel Xeon)"}, {"method": "r²SCAN+D4", "program": "our DFT code", "values": {"formation energy": -0.844}, "minus_measured": {"formation energy": 0.037}, "volume_above_measured_percent": -1.2, "vCPU_hours": 0.016, "longest_run": "Our DFT code, r²SCAN+D4 relaxation (2 atoms, 6×6×6 k-mesh, 4 steps): 6 s on 4 vCPUs (Intel Xeon)"}, {"method": "r²SCAN+rVV10", "program": "our DFT code", "values": {"formation energy": -0.828, "cohesive energy": 3.02}, "minus_measured": {"formation energy": 0.053, "cohesive energy": 0.23}, "volume_above_measured_percent": -1.4, "vCPU_hours": 0.019, "longest_run": "Our DFT code, r²SCAN+rVV10 relaxation (2 atoms, 6×6×6 k-mesh, 4 steps): 5 s on 4 vCPUs (Intel Xeon)"}, {"method": "r²SCAN-L", "program": "VASP 6.6.1", "notes": ["In our tests this functional took one or more elements, which it isn't run on, to energies that seem too low by over 0.1 eV per atom. A compound could do the same."], "values": {"formation energy": -0.796}, "minus_measured": {"formation energy": 0.085}, "volume_above_measured_percent": 0.7}, {"method": "SCAN", "program": "VASP 6.6.1", "values": {"formation energy": -0.781}, "minus_measured": {"formation energy": 0.1}, "volume_above_measured_percent": -1.1}], "hybrid functionals": [{"method": "B3LYP", "program": "our DFT code", "values": {"formation energy": -0.918}, "minus_measured": {"formation energy": -0.037}, "volume_above_measured_percent": 6.1, "vCPU_hours": 0.091, "longest_run": "Our DFT code, B3LYP relaxation (2 atoms, 5×5×5 k-mesh, 4 steps): 14 s on 16 vCPUs (Intel Xeon)"}, {"method": "HSE06", "program": "our DFT code", "values": {"formation energy": -0.875}, "minus_measured": {"formation energy": 0.006}, "volume_above_measured_percent": 1.9, "vCPU_hours": 0.13, "longest_run": "Our DFT code, HSE06 relaxation (2 atoms, 5×5×5 k-mesh, 4 steps): 16 s on 16 vCPUs (Intel Xeon)"}, {"method": "HSE06", "program": "VASP 6.6.1", "values": {"formation energy": -0.871}, "minus_measured": {"formation energy": 0.01}, "volume_above_measured_percent": 2.0}, {"method": "HSE06+D3", "program": "our DFT code", "values": {"formation energy": -0.832}, "minus_measured": {"formation energy": 0.049}, "volume_above_measured_percent": -2.4, "vCPU_hours": 0.097, "longest_run": "Our DFT code, HSE06+D3 relaxation (2 atoms, 5×5×5 k-mesh, 4 steps): 13 s on 16 vCPUs (Intel Xeon)"}, {"method": "HSEsol", "program": "our DFT code", "values": {"formation energy": -0.862}, "minus_measured": {"formation energy": 0.019}, "volume_above_measured_percent": -1.7, "vCPU_hours": 0.073, "longest_run": "Our DFT code, HSEsol relaxation (2 atoms, 5×5×5 k-mesh, 4 steps): 10 s on 16 vCPUs (Intel Xeon)"}, {"method": "PBE0", "program": "our DFT code", "values": {"formation energy": -0.884}, "minus_measured": {"formation energy": -0.003}, "volume_above_measured_percent": 1.5, "vCPU_hours": 0.1, "longest_run": "Our DFT code, PBE0 relaxation (2 atoms, 5×5×5 k-mesh, 4 steps): 15 s on 16 vCPUs (Intel Xeon)"}, {"method": "r²SCAN0", "program": "our DFT code", "values": {"formation energy": -0.98}, "minus_measured": {"formation energy": -0.099}, "volume_above_measured_percent": -0.2, "vCPU_hours": 0.14, "longest_run": "Our DFT code, r²SCAN0 relaxation (2 atoms, 5×5×5 k-mesh, 3 steps): 25 s on 16 vCPUs (Intel Xeon)"}, {"method": "r²SCANh", "program": "our DFT code", "values": {"formation energy": -0.905}, "minus_measured": {"formation energy": -0.024}, "volume_above_measured_percent": -0.1, "vCPU_hours": 0.076, "longest_run": "Our DFT code, r²SCANh single point (2 atoms, 6×6×6 k-mesh): 10 s on 16 vCPUs (Intel Xeon)"}], "the RPA": [{"method": "RPA", "program": "VASP 6.6.1", "structure_from": "r²SCAN", "uncertainty_of_the_calculation": {"formation energy": 0.03, "cohesive energy": 0.07}, "notes": ["The RPA's orbitals, r²SCAN's and not PBEsol's, were chosen here partly because they matched measured energies and volumes slightly better, in tests that may have included this crystal."], "values": {"formation energy": -0.91, "cohesive energy": 2.65}, "minus_measured": {"formation energy": -0.03, "cohesive energy": -0.14}}], "quantum Monte Carlo and coupled clusters": [{"method": "AFQMC", "program": "Our DFT code; VASP 6.6.1", "structure_from": "r²SCAN", "uncertainty_of_the_calculation": {"cohesive energy": 0.06}, "notes": ["Our DFT code calculated the energy by auxiliary-field quantum Monte Carlo (AFQMC) for the structure that r²SCAN relaxed, in a supercell of 8 atoms at one k-point, with a basis made from PBEsol's orbitals. VASP carried it to the infinite crystal by the random-phase approximation (RPA) on Hartree–Fock orbitals."], "values": {"cohesive energy": 2.88}, "minus_measured": {"cohesive energy": 0.09}}, {"method": "diffusion Monte Carlo", "program": "QMCPACK 4.4.0; Quantum ESPRESSO 7.5", "structure_from": "r²SCAN", "uncertainty_of_the_calculation": {"cohesive energy": 0.09}, "notes": ["Spin–orbit coupling, which is left out, lowers the free atoms by about 0.06 eV per atom, by measured or calculated levels, so the cohesive energy of ZnSe is too high by up to about that much, here and in a functional alike."], "values": {"cohesive energy": 2.75}, "minus_measured": {"cohesive energy": -0.04}}]}}